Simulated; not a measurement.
{"formula": "LaFe4Sb12", "space_group": "Im-3", "property": "magnetic order and moments", "units": {}, "notes": ["The starting structure is a calculated one from the Materials Project, with 17 atoms in the primitive cell.", "The ground states with a U are in PBE+U (U = 3.5 eV on Fe).", "Each ground state has the lowest of a few collinear magnetic orders, which needn't be the real crystal's.", "A method without structure_from relaxed the crystal itself. Its time sums all of its runs on this crystal, with any search of magnetic orders. A method with structure_from starts from that ground state, whose runs its time leaves out, and so does one with relaxed_again_from, which then relaxes the crystal by its own method. Runs on elements and free atoms, which many crystals share, are mostly left out too. Machines differ, so like runs' times can differ severalfold. K-points are counted before symmetry."], "measured": [{"quantity": "magnetic order", "value": "none", "source": "quoted by a paper on the web site ir.library.osaka-u.ac.jp"}], "calculated": {"the local density approximation": [{"method": "LDA, among collinear orders", "program": "our DFT code", "values": {"magnetic order": "none"}, "vCPU_hours": 1.7, "longest_run": "Our DFT code, LDA single point (17 atoms, 5×5×5 k-mesh, spin-polarised, light settings): 3.5 min on 16 vCPUs (AMD EPYC)"}], "GGAs": [{"method": "AM05, among collinear orders", "program": "VASP 6.6.1", "qualified_as": {"magnetic order": "undecided"}, "values": {"magnetic order": "ferromagnetic"}}, {"method": "BLYP, among collinear orders", "program": "our DFT code", "qualified_as": {"magnetic order": "undecided"}, "values": {"magnetic order": "ferromagnetic"}, "vCPU_hours": 1.4, "longest_run": "Our DFT code, BLYP relaxation (34 atoms, 54 k-points, spin-polarised, 8 steps): 48 s on 16 vCPUs (AMD EPYC)"}, {"method": "PBE, among collinear orders", "program": "our DFT code", "values": {"magnetic order": "ferromagnetic"}, "vCPU_hours": 4.2, "longest_run": "Our DFT code, PBE single point (17 atoms, 5×5×5 k-mesh, spin-polarised, light settings): 5.4 min on 16 vCPUs (Intel Xeon)"}, {"method": "PBEsol, among collinear orders", "program": "our DFT code", "qualified_as": {"magnetic order": "undecided"}, "values": {"magnetic order": "ferromagnetic"}, "vCPU_hours": 1.0, "longest_run": "Our DFT code, PBEsol single point with band energies (17 atoms, 256 k-points, bands at 43 k-points, spin-polarised): 31 s on 16 vCPUs (Intel Xeon)"}, {"method": "revPBE, among collinear orders", "program": "our DFT code", "values": {"magnetic order": "ferromagnetic"}, "vCPU_hours": 3.9, "longest_run": "Our DFT code, revPBE single point (17 atoms, 5×5×5 k-mesh, spin-polarised, light settings): 3.7 min on 16 vCPUs (AMD EPYC)"}, {"method": "RPBE, among collinear orders", "program": "our DFT code", "qualified_as": {"magnetic order": "undecided"}, "values": {"magnetic order": "ferromagnetic"}, "vCPU_hours": 3.4, "longest_run": "Our DFT code, RPBE single point (17 atoms, 5×5×5 k-mesh, spin-polarised, light settings): 3.0 min on 16 vCPUs (AMD EPYC)"}], "GGAs with dispersion forces": [{"method": "BEEF-vdW, among collinear orders", "program": "VASP 6.6.1", "qualified_as": {"magnetic order": "undecided"}, "values": {"magnetic order": "ferromagnetic"}}, {"method": "optB86b-vdW, among collinear orders", "program": "VASP 6.6.1", "qualified_as": {"magnetic order": "undecided"}, "values": {"magnetic order": "ferromagnetic"}}, {"method": "optB88-vdW, among collinear orders", "program": "VASP 6.6.1", "qualified_as": {"magnetic order": "undecided"}, "values": {"magnetic order": "ferromagnetic"}}, {"method": "PBE+D3, among collinear orders", "program": "our DFT code", "values": {"magnetic order": "ferromagnetic"}, "vCPU_hours": 1.3, "longest_run": "Our DFT code, PBE+D3 single point (17 atoms, 5×5×5 k-mesh, spin-polarised, light settings): 41 s on 16 vCPUs (Intel Xeon)"}, {"method": "rev-vdW-DF2, among collinear orders", "program": "VASP 6.6.1", "qualified_as": {"magnetic order": "undecided"}, "values": {"magnetic order": "ferromagnetic"}}, {"method": "revPBE+D3, among collinear orders", "program": "our DFT code", "values": {"magnetic order": "ferromagnetic"}, "vCPU_hours": 1.6, "longest_run": "Our DFT code, revPBE+D3 single point (17 atoms, 5×5×5 k-mesh, spin-polarised, light settings): 2.1 min on 16 vCPUs (Intel Xeon)"}, {"method": "rVV10, among collinear orders", "program": "VASP 6.6.1", "values": {"magnetic order": "ferromagnetic"}}, {"method": "vdW-DF-cx, among collinear orders", "program": "VASP 6.6.1", "qualified_as": {"magnetic order": "undecided"}, "values": {"magnetic order": "ferromagnetic"}}, {"method": "vdW-DF2, among collinear orders", "program": "VASP 6.6.1", "qualified_as": {"magnetic order": "undecided"}, "values": {"magnetic order": "ferromagnetic"}}, {"method": "vdW-DF3-opt2, among collinear orders", "program": "VASP 6.6.1", "qualified_as": {"magnetic order": "undecided"}, "values": {"magnetic order": "ferromagnetic"}}], "meta-GGAs": [{"method": "LAK, among collinear orders", "program": "VASP 6.6.1", "values": {"magnetic order": "antiferromagnetic"}}, {"method": "MS2, among collinear orders", "program": "VASP 6.6.1", "notes": ["In our tests on magnetic metals, MS2's runs in VASP on one structure settled in states up to 0.17 eV per atom apart."], "values": {"magnetic order": "ferromagnetic"}}, {"method": "revTPSS, among collinear orders", "program": "VASP 6.6.1", "values": {"magnetic order": "ferromagnetic"}}, {"method": "r²SCAN+D3, among collinear orders", "program": "our DFT code", "notes": ["In our tests, without D3, r²SCAN made most magnetic metals' net moments too large, a few by over half. A weak moment can be several times too large, and even a large one may not be real."], "values": {"magnetic order": "antiferromagnetic"}, "vCPU_hours": 2.2, "longest_run": "Our DFT code, r²SCAN+D3 relaxation (17 atoms, 5×5×5 k-mesh, spin-polarised, 5 steps): 60 s on 16 vCPUs (Intel Xeon)"}, {"method": "r²SCAN+D4, among collinear orders", "program": "our DFT code", "notes": ["In our tests, without D4, r²SCAN made most magnetic metals' net moments too large, a few by over half. A weak moment can be several times too large, and even a large one may not be real."], "values": {"magnetic order": "antiferromagnetic"}, "vCPU_hours": 2.0, "longest_run": "Our DFT code, r²SCAN+D4 single point with band energies (34 atoms, 128 k-points, bands at 32 k-points, spin-polarised): 61 s on 16 vCPUs (AMD EPYC)"}, {"method": "r²SCAN+rVV10, among collinear orders", "program": "our DFT code", "notes": ["In our tests, without rVV10, r²SCAN made most magnetic metals' net moments too large, a few by over half. A weak moment can be several times too large, and even a large one may not be real."], "values": {"magnetic order": "antiferromagnetic"}, "vCPU_hours": 2.1, "longest_run": "Our DFT code, r²SCAN+rVV10 single point with band energies (34 atoms, 128 k-points, bands at 32 k-points, spin-polarised): 51 s on 16 vCPUs (AMD EPYC)"}, {"method": "r²SCAN, among collinear orders", "program": "our DFT code", "notes": ["In our tests r²SCAN made most magnetic metals' net moments too large, a few by over half. A weak moment can be several times too large, and even a large one may not be real."], "values": {"magnetic order": "antiferromagnetic"}, "vCPU_hours": 2.0, "longest_run": "Our DFT code, r²SCAN single point with band energies (34 atoms, 128 k-points, bands at 32 k-points, spin-polarised): 65 s on 16 vCPUs (AMD EPYC)"}], "functionals with a Hubbard U": [{"method": "PBE+U, among collinear orders", "program": "our DFT code", "values": {"magnetic order": "antiferromagnetic"}, "vCPU_hours": 3.0, "longest_run": "Our DFT code, PBE+U search for the lowest filling of the orbitals (17 atoms, 2×2×2 k-mesh, spin-polarised, light settings): 5.0 min on 4 vCPUs (AMD EPYC)"}], "hybrid functionals": [{"method": "B3LYP, among a few collinear orders from r²SCAN's search", "program": "our DFT code", "notes": ["In a magnetic alloy or element, B3LYP has several states of the d orbitals, and one of lower symmetry may lie below this one. In our tests in HSE06 one did in four of eight such metals, by 0.04 to 0.21 eV per atom. Opposed spins can themselves lower the symmetry and reach such a state, so the difference between the two orders may be off by as much."], "values": {"magnetic order": "antiferromagnetic"}, "vCPU_hours": 59, "longest_run": "Our DFT code, B3LYP relaxation (34 atoms, 2×2×2 k-mesh, spin-polarised, 6 steps): 40 min on 32 vCPUs (AMD EPYC)"}, {"method": "HSE06+D3, among a few collinear orders from r²SCAN's search", "program": "our DFT code", "notes": ["In a magnetic alloy or element, HSE06+D3 has several states of the d orbitals, and one of lower symmetry may lie below this one. In our tests in HSE06 one did in four of eight such metals, by 0.04 to 0.21 eV per atom. Opposed spins can themselves lower the symmetry and reach such a state, so the difference between the two orders may be off by as much."], "values": {"magnetic order": "antiferromagnetic"}, "vCPU_hours": 35, "longest_run": "Our DFT code, HSE06+D3 relaxation (34 atoms, 2×2×2 k-mesh, spin-polarised, 6 steps): 26 min on 32 vCPUs (AMD EPYC)"}, {"method": "HSE06, among a few collinear orders from r²SCAN's search", "program": "our DFT code", "qualified_as": {"magnetic order": "undecided"}, "notes": ["In a magnetic alloy or element, HSE06 has several states of the d orbitals, and one of lower symmetry may lie below this one. In our tests in HSE06 one did in four of eight such metals, by 0.04 to 0.21 eV per atom. Opposed spins can themselves lower the symmetry and reach such a state, so the difference between the two orders may be off by as much."], "values": {"magnetic order": "antiferromagnetic"}, "vCPU_hours": 47, "longest_run": "Our DFT code, HSE06 relaxation (34 atoms, 2×2×2 k-mesh, spin-polarised, 5 steps): 56 min on 32 vCPUs (Intel Xeon)"}, {"method": "HSEsol, among a few collinear orders from r²SCAN's search", "program": "our DFT code", "notes": ["In a magnetic alloy or element, HSEsol has several states of the d orbitals, and one of lower symmetry may lie below this one. In our tests in HSE06 one did in four of eight such metals, by 0.04 to 0.21 eV per atom. Opposed spins can themselves lower the symmetry and reach such a state, so the difference between the two orders may be off by as much."], "values": {"magnetic order": "antiferromagnetic"}, "vCPU_hours": 48, "longest_run": "Our DFT code, HSEsol relaxation (34 atoms, 2×2×2 k-mesh, spin-polarised, 6 steps): 42 min on 32 vCPUs (Intel Xeon)"}, {"method": "PBE0, among a few collinear orders from r²SCAN's search", "program": "our DFT code", "notes": ["In a magnetic alloy or element, PBE0 has several states of the d orbitals, and one of lower symmetry may lie below this one. In our tests in HSE06 one did in four of eight such metals, by 0.04 to 0.21 eV per atom. Opposed spins can themselves lower the symmetry and reach such a state, so the difference between the two orders may be off by as much."], "values": {"magnetic order": "antiferromagnetic"}, "vCPU_hours": 66, "longest_run": "Our DFT code, PBE0 relaxation (34 atoms, 2×2×2 k-mesh, spin-polarised, 5 steps): 52 min on 32 vCPUs (Intel Xeon)"}, {"method": "r²SCAN0, among a few collinear orders from r²SCAN's search", "program": "our DFT code", "qualified_as": {"magnetic order": "undecided"}, "notes": ["In a magnetic alloy or element, r²SCAN0 has several states of the d orbitals, and one of lower symmetry may lie below this one. In our tests in HSE06 one did in four of eight such metals, by 0.04 to 0.21 eV per atom. Opposed spins can themselves lower the symmetry and reach such a state, so the difference between the two orders may be off by as much."], "values": {"magnetic order": "antiferromagnetic"}, "vCPU_hours": 52, "longest_run": "Our DFT code, r²SCAN0 relaxation (34 atoms, 2×2×2 k-mesh, spin-polarised, 6 steps): 38 min on 32 vCPUs (AMD EPYC)"}, {"method": "r²SCANh, among a few collinear orders from r²SCAN's search", "program": "our DFT code", "notes": ["In a magnetic alloy or element, r²SCANh has several states of the d orbitals, and one of lower symmetry may lie below this one. In our tests in HSE06 one did in four of eight such metals, by 0.04 to 0.21 eV per atom. Opposed spins can themselves lower the symmetry and reach such a state, so the difference between the two orders may be off by as much."], "values": {"magnetic order": "ferrimagnetic"}, "vCPU_hours": 45, "longest_run": "Our DFT code, r²SCANh relaxation (34 atoms, 2×2×2 k-mesh, spin-polarised, 6 steps): 34 min on 32 vCPUs (AMD EPYC)", "notes_on_the_results": {"notes": ["Its ground state is ferrimagnetic by opposed spins, unequal in size or number, on sites that are all alike in the starting structure."]}}]}, "without_a_value": [{"methods": ["r²SCAN in VASP"], "why": "It gave no result. The electrons did not reach self-consistency."}, {"methods": ["SCAN in VASP"], "why": "Our set-up doesn't run it."}, {"methods": ["OFR2 in VASP"], "why": "Our set-up doesn't run it."}]}